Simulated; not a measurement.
{"formula": "Mg2SiO4", "space_group": "Pnma", "property": "sound and Debye temperature", "units": {"longitudinal speed of sound": "km/s", "transverse speed of sound": "km/s", "Debye temperature": "K"}, "notes": ["The starting structure is a measured one from the Crystallography Open Database, with 28 atoms in the primitive cell.", "A method without structure_from relaxed the crystal itself. Its time sums all of its runs on this crystal, with any search of magnetic orders. A method with structure_from starts from that ground state, whose runs its time leaves out, and so does one with relaxed_again_from, which then relaxes the crystal by its own method. Runs on elements and free atoms, which many crystals share, are mostly left out too. Machines differ, so like runs' times can differ severalfold. K-points are counted before symmetry."], "measured": [{"quantity": "longitudinal speed of sound", "value": 8.59, "conditions": "at room temperature, from the elastic moduli and density", "source": "assessed by Schmitt, Treatise on Geophysics, 2015"}, {"quantity": "transverse speed of sound", "value": 5.02, "conditions": "at room temperature, from the shear modulus and density", "source": "assessed by Schmitt, Treatise on Geophysics, 2015"}, {"quantity": "Debye temperature", "value": 758, "conditions": "from the elastic constants, on a single crystal", "source": "assessed by Robie, USGS Open-File Report 88-663, 1988"}], "calculated": {"hybrid functionals": [{"method": "B3LYP, from the polycrystal's moduli", "program": "dft", "structure_from": "B3LYP", "calculation": "small strains in a hybrid", "notes": ["The DFT code strained the relaxed crystal in B3LYP. Its stresses are corrected for a coarse k-mesh by runs of r²SCAN."], "values": {"Debye temperature": 745}, "minus_measured": {"Debye temperature": -13}, "vCPU_hours": 1.3, "longest_run": "r²SCAN single point for the elastic constants (28 atoms, 64 k-points): 29 s on 4 vCPUs (Intel Xeon)"}, {"method": "HSE06+D3, from the polycrystal's moduli", "program": "dft", "structure_from": "HSE06+D3", "calculation": "small strains in HSE06", "notes": ["The DFT code strained the relaxed crystal in HSE06+D3. Its stresses are corrected for a coarse k-mesh by runs of r²SCAN+rVV10."], "values": {"Debye temperature": 787}, "minus_measured": {"Debye temperature": 29}, "vCPU_hours": 6.1, "longest_run": "HSE06+D3 relaxation in a fixed cell for the elastic constants (28 atoms, 18 k-points, 4 steps): 4.1 min on 16 vCPUs (AMD EPYC)"}, {"method": "HSE06, from the polycrystal's moduli", "program": "dft", "structure_from": "HSE06", "calculation": "small strains in HSE06", "notes": ["The DFT code strained the relaxed crystal in HSE06. Its stresses are corrected for a coarse k-mesh by runs of r²SCAN."], "values": {"Debye temperature": 761}, "minus_measured": {"Debye temperature": 3}, "vCPU_hours": 4.9, "longest_run": "HSE06 relaxation in a fixed cell for the elastic constants (28 atoms, 18 k-points, 4 steps): 3.8 min on 16 vCPUs (AMD EPYC)"}, {"method": "HSEsol, from the polycrystal's moduli", "program": "dft", "structure_from": "HSEsol", "calculation": "small strains in a hybrid", "notes": ["The DFT code strained the relaxed crystal in HSEsol. Its stresses are corrected for a coarse k-mesh by runs of r²SCAN."], "values": {"Debye temperature": 773}, "minus_measured": {"Debye temperature": 15}, "vCPU_hours": 4.2, "longest_run": "HSEsol relaxation in a fixed cell for the elastic constants (28 atoms, 18 k-points, 4 steps): 3.1 min on 16 vCPUs (AMD EPYC)"}, {"method": "PBE0, from the polycrystal's moduli", "program": "dft", "structure_from": "PBE0", "calculation": "small strains in a hybrid", "notes": ["The DFT code strained the relaxed crystal in PBE0. Its stresses are corrected for a coarse k-mesh by runs of r²SCAN."], "values": {"Debye temperature": 761}, "minus_measured": {"Debye temperature": 3}, "vCPU_hours": 1.2, "longest_run": "PBE0 relaxation in a fixed cell for the elastic constants (28 atoms, 18 k-points, 3 steps): 28 s on 16 vCPUs (Intel Xeon)"}, {"method": "r²SCAN0, from the polycrystal's moduli", "program": "dft", "structure_from": "r²SCAN0", "calculation": "small strains in a hybrid", "notes": ["The DFT code strained the relaxed crystal in r²SCAN0. Its stresses are corrected for a coarse k-mesh by runs of r²SCAN."], "values": {"Debye temperature": 790}, "minus_measured": {"Debye temperature": 32}, "vCPU_hours": 1.7, "longest_run": "r²SCAN0 relaxation in a fixed cell for the elastic constants (28 atoms, 18 k-points, 4 steps): 74 s on 16 vCPUs (Intel Xeon)"}, {"method": "r²SCANh, from the polycrystal's moduli", "program": "dft", "structure_from": "r²SCANh", "calculation": "small strains in a hybrid", "notes": ["The DFT code strained the relaxed crystal in r²SCANh. Its stresses are corrected for a coarse k-mesh by runs of r²SCAN."], "values": {"Debye temperature": 779}, "minus_measured": {"Debye temperature": 21}, "vCPU_hours": 1.6, "longest_run": "r²SCAN relaxation in a fixed cell for the elastic constants (28 atoms, 90 k-points, 4 steps): 63 s on 16 vCPUs (Intel Xeon)"}]}}